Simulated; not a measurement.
{"formula": "Cs2SnP2Se6", "space_group": "P2_1/c", "property": "cell", "units": {"volume": "Å³ per atom", "a": "Å", "b": "Å", "c": "Å", "β": "degrees"}, "notes": ["The measured volume is a single paper's, mostly at room temperature, and other papers' can differ from it by 1 or 2%.", "A calculated cell leaves out zero-point and thermal expansion, unless its method names them.", "The starting structure is a measured one from the Crystallography Open Database, with 44 atoms in the primitive cell.", "The measured cell has been carried to the calculated one's setting, which needn't be its paper's.", "A method without structure_from relaxed the crystal itself. Its time sums all of its runs on this crystal, with any search of magnetic orders. A method with structure_from starts from that ground state, whose runs its time leaves out, and so does one with relaxed_again_from, which then relaxes the crystal by its own method. Runs on elements and free atoms, which many crystals share, are mostly left out too. Machines differ, so like runs' times can differ severalfold. K-points are counted before symmetry."], "caution": "Some of these results are doubtful; see the notes after them.", "measured": [{"quantity": "volume", "value": 32.97, "conditions": "at 293 K", "source": "Haynes et al., Journal of the American Chemical Society, 2017; COD 4131436"}, {"quantity": "a", "value": 10.23, "conditions": "at 293 K", "source": "Haynes et al., Journal of the American Chemical Society, 2017; COD 4131436"}, {"quantity": "b", "value": 12.99, "conditions": "at 293 K", "source": "Haynes et al., Journal of the American Chemical Society, 2017; COD 4131436"}, {"quantity": "c", "value": 10.95, "conditions": "at 293 K", "source": "Haynes et al., Journal of the American Chemical Society, 2017; COD 4131436"}, {"quantity": "β", "value": 94.53, "conditions": "at 293 K", "source": "Haynes et al., Journal of the American Chemical Society, 2017; COD 4131436"}], "calculated": {"the local density approximation": [{"method": "LDA", "program": "our DFT code", "values": {"volume": 30.32, "a": 9.819, "b": 12.313, "c": 11.07, "β": 94.44}, "minus_measured": {"volume": -2.65, "a": -0.411, "b": -0.677, "c": 0.12, "β": -0.09}, "volume_above_measured_percent": -8.0, "vCPU_hours": 1.4, "longest_run": "Our DFT code, LDA single point with band energies (44 atoms, 8 k-points, bands at 57 k-points): 1.8 min on 16 vCPUs (Intel Xeon)"}], "GGAs": [{"method": "AM05", "program": "VASP 6.6.1", "values": {"volume": 34.91, "a": 10.362, "b": 13.327, "c": 11.162, "β": 94.85}, "minus_measured": {"volume": 1.94, "a": 0.132, "b": 0.337, "c": 0.212, "β": 0.32}, "volume_above_measured_percent": 5.9}, {"method": "BLYP", "program": "our DFT code", "values": {"volume": 41.12, "a": 10.873, "b": 13.968, "c": 11.948, "β": 94.3}, "minus_measured": {"volume": 8.15, "a": 0.643, "b": 0.978, "c": 0.998, "β": -0.23}, "volume_above_measured_percent": 24.7, "vCPU_hours": 1.8, "longest_run": "Our DFT code, BLYP relaxation (44 atoms, 8 k-points, 8 steps): 2.2 min on 16 vCPUs (Intel Xeon)"}, {"method": "PBE", "program": "VASP 6.6.1", "values": {"volume": 36.06, "a": 10.474, "b": 13.431, "c": 11.315, "β": 94.68}, "minus_measured": {"volume": 3.09, "a": 0.244, "b": 0.441, "c": 0.365, "β": 0.15}, "volume_above_measured_percent": 9.4}, {"method": "PBE", "program": "our DFT code", "values": {"volume": 36.07, "a": 10.475, "b": 13.43, "c": 11.318, "β": 94.69}, "minus_measured": {"volume": 3.1, "a": 0.245, "b": 0.44, "c": 0.368, "β": 0.16}, "volume_above_measured_percent": 9.4, "vCPU_hours": 1.1, "longest_run": "Our DFT code, PBE relaxation (44 atoms, 36 k-points, 2 steps): 83 s on 16 vCPUs (Intel Xeon)"}, {"method": "PBEsol", "program": "our DFT code", "values": {"volume": 32.37, "a": 10.066, "b": 12.913, "c": 10.988, "β": 94.18}, "minus_measured": {"volume": -0.6, "a": -0.164, "b": -0.077, "c": 0.038, "β": -0.35}, "volume_above_measured_percent": -1.8, "vCPU_hours": 0.81, "longest_run": "Our DFT code, PBEsol relaxation (44 atoms, 8 k-points, 9 steps): 50 s on 16 vCPUs (AMD EPYC)"}, {"method": "PBEsol", "program": "VASP 6.6.1", "values": {"volume": 32.37, "a": 10.122, "b": 12.963, "c": 10.882, "β": 94.17}, "minus_measured": {"volume": -0.6, "a": -0.108, "b": -0.027, "c": -0.068, "β": -0.36}, "volume_above_measured_percent": -1.8}, {"method": "revPBE", "program": "our DFT code", "caution": "Some of these results are doubtful; see the notes after them.", "values": {"volume": 40.32, "a": 10.865, "b": 14.108, "c": 11.626, "β": 95.5}, "minus_measured": {"volume": 7.35, "a": 0.635, "b": 1.118, "c": 0.676, "β": 0.97}, "volume_above_measured_percent": 22.3, "vCPU_hours": 1.5, "longest_run": "Our DFT code, revPBE relaxation (44 atoms, 8 k-points, 8 steps): 98 s on 16 vCPUs (AMD EPYC)"}, {"method": "RPBE", "program": "our DFT code", "caution": "Some of these results are doubtful; see the notes after them.", "values": {"volume": 41.15, "a": 10.923, "b": 14.214, "c": 11.715, "β": 95.57}, "minus_measured": {"volume": 8.18, "a": 0.693, "b": 1.224, "c": 0.765, "β": 1.04}, "volume_above_measured_percent": 24.8, "vCPU_hours": 1.2, "longest_run": "Our DFT code, RPBE relaxation (44 atoms, 8 k-points, 12 steps): 1.7 min on 16 vCPUs (Intel Xeon)"}], "GGAs with dispersion forces": [{"method": "BEEF-vdW", "program": "VASP 6.6.1", "values": {"volume": 36.64, "a": 10.556, "b": 13.545, "c": 11.311, "β": 94.65}, "minus_measured": {"volume": 3.67, "a": 0.326, "b": 0.555, "c": 0.361, "β": 0.12}, "volume_above_measured_percent": 11.1}, {"method": "optB86b-vdW", "program": "VASP 6.6.1", "values": {"volume": 32.55, "a": 10.149, "b": 13.049, "c": 10.843, "β": 94.14}, "minus_measured": {"volume": -0.42, "a": -0.081, "b": 0.059, "c": -0.107, "β": -0.39}, "volume_above_measured_percent": -1.3}, {"method": "optB88-vdW", "program": "VASP 6.6.1", "values": {"volume": 33.18, "a": 10.191, "b": 13.084, "c": 10.974, "β": 93.94}, "minus_measured": {"volume": 0.21, "a": -0.039, "b": 0.094, "c": 0.024, "β": -0.59}, "volume_above_measured_percent": 0.6}, {"method": "PBE+D3", "program": "our DFT code", "values": {"volume": 32.52, "a": 10.182, "b": 13.086, "c": 10.77, "β": 94.35}, "minus_measured": {"volume": -0.45, "a": -0.048, "b": 0.096, "c": -0.18, "β": -0.18}, "volume_above_measured_percent": -1.4, "vCPU_hours": 1.1, "longest_run": "Our DFT code, PBE+D3 single point with band energies (44 atoms, 8 k-points, bands at 40 k-points): 85 s on 16 vCPUs (Intel Xeon)"}, {"method": "rev-vdW-DF2", "program": "VASP 6.6.1", "values": {"volume": 32.75, "a": 10.162, "b": 13.04, "c": 10.901, "β": 94.06}, "minus_measured": {"volume": -0.22, "a": -0.068, "b": 0.05, "c": -0.049, "β": -0.47}, "volume_above_measured_percent": -0.7}, {"method": "revPBE+D3", "program": "our DFT code", "values": {"volume": 32.51, "a": 10.196, "b": 13.145, "c": 10.708, "β": 94.74}, "minus_measured": {"volume": -0.46, "a": -0.034, "b": 0.155, "c": -0.242, "β": 0.21}, "volume_above_measured_percent": -1.4, "vCPU_hours": 0.9, "longest_run": "Our DFT code, revPBE+D3 relaxation (44 atoms, 8 k-points, 9 steps): 77 s on 16 vCPUs (AMD EPYC)"}, {"method": "rVV10", "program": "VASP 6.6.1", "values": {"volume": 33.23, "a": 10.152, "b": 13.074, "c": 11.035, "β": 93.44}, "minus_measured": {"volume": 0.26, "a": -0.078, "b": 0.084, "c": 0.085, "β": -1.09}, "volume_above_measured_percent": 0.8}, {"method": "vdW-DF-cx", "program": "VASP 6.6.1", "values": {"volume": 32.19, "a": 10.118, "b": 13.026, "c": 10.777, "β": 94.26}, "minus_measured": {"volume": -0.78, "a": -0.112, "b": 0.036, "c": -0.173, "β": -0.27}, "volume_above_measured_percent": -2.3}, {"method": "vdW-DF2", "program": "VASP 6.6.1", "values": {"volume": 36.82, "a": 10.479, "b": 13.068, "c": 11.858, "β": 93.83}, "minus_measured": {"volume": 3.85, "a": 0.249, "b": 0.078, "c": 0.908, "β": -0.7}, "volume_above_measured_percent": 11.7}, {"method": "vdW-DF3-opt2", "program": "VASP 6.6.1", "values": {"volume": 32.29, "a": 10.117, "b": 12.978, "c": 10.847, "β": 93.99}, "minus_measured": {"volume": -0.68, "a": -0.113, "b": -0.012, "c": -0.103, "β": -0.54}, "volume_above_measured_percent": -2.1}], "meta-GGAs": [{"method": "LAK", "program": "VASP 6.6.1", "caution": "Some of these results are doubtful; see the notes after them.", "values": {"volume": 35.21, "a": 10.299, "b": 12.799, "c": 11.78, "β": 94.01}, "minus_measured": {"volume": 2.24, "a": 0.069, "b": -0.191, "c": 0.83, "β": -0.52}, "volume_above_measured_percent": 6.8}, {"method": "MS2", "program": "VASP 6.6.1", "values": {"volume": 34.59, "a": 10.387, "b": 13.258, "c": 11.091, "β": 94.77}, "minus_measured": {"volume": 1.62, "a": 0.157, "b": 0.268, "c": 0.141, "β": 0.24}, "volume_above_measured_percent": 4.9}, {"method": "r²SCAN", "program": "our DFT code", "values": {"volume": 34.68, "a": 10.228, "b": 13.045, "c": 11.472, "β": 94.43}, "minus_measured": {"volume": 1.71, "a": -0.002, "b": 0.055, "c": 0.522, "β": -0.1}, "volume_above_measured_percent": 5.2, "vCPU_hours": 1.0, "longest_run": "Our DFT code, r²SCAN relaxation (44 atoms, 8 k-points, 9 steps): 70 s on 16 vCPUs (AMD EPYC)"}, {"method": "r²SCAN", "program": "VASP 6.6.1", "values": {"volume": 34.67, "a": 10.24, "b": 13.059, "c": 11.441, "β": 94.37}, "minus_measured": {"volume": 1.7, "a": 0.01, "b": 0.069, "c": 0.491, "β": -0.16}, "volume_above_measured_percent": 5.2}, {"method": "r²SCAN+D3", "program": "our DFT code", "values": {"volume": 33.15, "a": 10.096, "b": 12.803, "c": 11.318, "β": 94.36}, "minus_measured": {"volume": 0.18, "a": -0.134, "b": -0.187, "c": 0.368, "β": -0.17}, "volume_above_measured_percent": 0.6, "vCPU_hours": 1.7, "longest_run": "Our DFT code, r²SCAN+D3 relaxation (44 atoms, 8 k-points, 9 steps): 94 s on 16 vCPUs (Intel Xeon)"}, {"method": "r²SCAN+D4", "program": "our DFT code", "values": {"volume": 33.6, "a": 10.136, "b": 12.876, "c": 11.361, "β": 94.36}, "minus_measured": {"volume": 0.63, "a": -0.094, "b": -0.114, "c": 0.411, "β": -0.17}, "volume_above_measured_percent": 1.9, "vCPU_hours": 1.3, "longest_run": "Our DFT code, r²SCAN+D4 single point (44 atoms, 36 k-points): 71 s on 16 vCPUs (AMD EPYC)"}, {"method": "r²SCAN+rVV10", "program": "our DFT code", "values": {"volume": 32.89, "a": 10.08, "b": 12.77, "c": 11.274, "β": 94.26}, "minus_measured": {"volume": -0.08, "a": -0.15, "b": -0.22, "c": 0.324, "β": -0.27}, "volume_above_measured_percent": -0.2, "vCPU_hours": 2.1, "longest_run": "Our DFT code, r²SCAN+rVV10 relaxation (44 atoms, 8 k-points, 10 steps): 2.2 min on 16 vCPUs (Intel Xeon)"}, {"method": "SCAN", "program": "VASP 6.6.1", "values": {"volume": 34.1, "a": 10.198, "b": 12.998, "c": 11.355, "β": 94.44}, "minus_measured": {"volume": 1.13, "a": -0.032, "b": 0.008, "c": 0.405, "β": -0.09}, "volume_above_measured_percent": 3.4}], "hybrid functionals": [{"method": "B3LYP", "program": "our DFT code", "caution": "Some of these results are doubtful; see the notes after them.", "values": {"volume": 39.32, "a": 10.68, "b": 13.699, "c": 11.861, "β": 94.52}, "minus_measured": {"volume": 6.35, "a": 0.45, "b": 0.709, "c": 0.911, "β": -0.01}, "volume_above_measured_percent": 19.3, "vCPU_hours": 5.2, "longest_run": "Our DFT code, B3LYP single point with band energies (44 atoms, 4 k-points, bands at 1 k-point): 4.7 min on 32 vCPUs (Intel Xeon)"}, {"method": "HSE06", "program": "our DFT code", "values": {"volume": 35.67, "a": 10.334, "b": 13.262, "c": 11.495, "β": 94.9}, "minus_measured": {"volume": 2.7, "a": 0.104, "b": 0.272, "c": 0.545, "β": 0.37}, "volume_above_measured_percent": 8.2, "vCPU_hours": 2.4, "longest_run": "Our DFT code, HSE06 relaxation (44 atoms, 4 k-points, 9 steps): 2.0 min on 32 vCPUs (AMD EPYC)"}, {"method": "HSE06", "program": "VASP 6.6.1", "values": {"volume": 35.39, "a": 10.053, "b": 13.355, "c": 11.638, "β": 94.68}, "minus_measured": {"volume": 2.42, "a": -0.177, "b": 0.365, "c": 0.688, "β": 0.15}, "volume_above_measured_percent": 7.4}, {"method": "HSE06+D3", "program": "our DFT code", "values": {"volume": 31.35, "a": 9.937, "b": 12.513, "c": 11.132, "β": 94.64}, "minus_measured": {"volume": -1.62, "a": -0.293, "b": -0.477, "c": 0.182, "β": 0.11}, "volume_above_measured_percent": -4.9, "vCPU_hours": 3.8, "longest_run": "Our DFT code, HSE06+D3 relaxation (44 atoms, 4 k-points, 8 steps): 2.4 min on 32 vCPUs (AMD EPYC)"}, {"method": "HSEsol", "program": "our DFT code", "values": {"volume": 33.03, "a": 10.073, "b": 12.828, "c": 11.282, "β": 94.52}, "minus_measured": {"volume": 0.06, "a": -0.157, "b": -0.162, "c": 0.332, "β": -0.01}, "volume_above_measured_percent": 0.2, "vCPU_hours": 22, "longest_run": "Our DFT code, HSEsol relaxation (44 atoms, 4 k-points, 6 steps): 25 min on 32 vCPUs (AMD EPYC)"}, {"method": "PBE0", "program": "our DFT code", "values": {"volume": 35.59, "a": 10.321, "b": 13.242, "c": 11.499, "β": 94.83}, "minus_measured": {"volume": 2.62, "a": 0.091, "b": 0.252, "c": 0.549, "β": 0.3}, "volume_above_measured_percent": 8.0, "vCPU_hours": 3.2, "longest_run": "Our DFT code, PBE0 relaxation (44 atoms, 4 k-points, 8 steps): 3.6 min on 32 vCPUs (AMD EPYC)"}, {"method": "r²SCAN0", "program": "our DFT code", "values": {"volume": 34.57, "a": 10.206, "b": 12.98, "c": 11.519, "β": 94.63}, "minus_measured": {"volume": 1.6, "a": -0.024, "b": -0.01, "c": 0.569, "β": 0.1}, "volume_above_measured_percent": 4.8, "vCPU_hours": 3.1, "longest_run": "Our DFT code, r²SCAN0 relaxation (44 atoms, 4 k-points, 9 steps): 2.4 min on 32 vCPUs (AMD EPYC)"}, {"method": "r²SCANh", "program": "our DFT code", "values": {"volume": 34.64, "a": 10.224, "b": 13.021, "c": 11.482, "β": 94.49}, "minus_measured": {"volume": 1.67, "a": -0.006, "b": 0.031, "c": 0.532, "β": -0.04}, "volume_above_measured_percent": 5.1, "vCPU_hours": 4.1, "longest_run": "Our DFT code, r²SCANh relaxation (44 atoms, 4 k-points, 7 steps): 3.6 min on 32 vCPUs (AMD EPYC)"}]}, "without_a_value": [{"methods": ["r²SCAN in ABINIT"], "why": "It gave no result. Our own script stopped ABINIT's run of band energies, because its log had been silent for 30 minutes. But ABINIT logs only the first k-point of such a run, so it was probably still working. That is listed as an error, though the stop was ours."}, {"methods": ["revTPSS in VASP"], "why": "Our set-up doesn't run it."}, {"methods": ["r²SCAN-L in VASP"], "why": "Our set-up doesn't run it."}, {"methods": ["OFR2 in VASP"], "why": "Our set-up doesn't run it."}], "notes_on_the_results": {"notes_on_several_methods": [{"methods": ["revPBE", "RPBE", "LAK", "B3LYP"], "note": "Its relaxation moved far from the starting structure, so its bonding may differ from the real crystal's."}]}}